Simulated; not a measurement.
{"formula": "AlSb", "space_group": "F-43m", "property": "thermal expansion", "units": {"linear thermal expansion": "10⁻⁶/K"}, "notes": ["The starting structure is a measured one from the Crystallography Open Database, with 2 atoms in the primitive cell.", "A method without structure_from relaxed the crystal itself. Its time sums all of its runs on this crystal, with any search of magnetic orders. A method with structure_from starts from that ground state, whose runs its time leaves out, and so does one with relaxed_again_from, which then relaxes the crystal by its own method. Runs on elements and free atoms, which many crystals share, are mostly left out too. Machines differ, so like runs' times can differ severalfold. K-points are counted before symmetry."], "notes_on_several_methods": [{"methods": "all", "note": "This first-order formula was chosen here over the full quasi-harmonic one because it matched measured expansions better, and this crystal may have been among those compared."}], "measured": [{"quantity": "linear thermal expansion", "value": 4.2, "conditions": "at 300 K", "source": "quoted by Nath et al., arXiv:1603.06924, 2016"}], "calculated": {"learned potentials": [{"method": "PET-MAD, quasi-harmonic to first order, on a structure that the potential relaxed and DFT didn't, at 300 K", "program": "the learned potential PET-MAD", "relaxed_again_from": "r²SCAN+rVV10", "calculation": "quasi-harmonic phonons in a learned potential", "values": {"linear thermal expansion": 3.15}, "minus_measured": {"linear thermal expansion": -1.05}, "vCPU_hours": 0.047, "longest_run": "The learned potential PET-MAD, relaxation, and quasi-harmonic phonons in supercells (2-atom unit cell): 28 s on 4 vCPUs (AMD EPYC)"}, {"method": "PET-OMAD, quasi-harmonic to first order, on a structure that the potential relaxed and DFT didn't, at 300 K", "program": "the learned potential PET-OMAD", "relaxed_again_from": "r²SCAN+rVV10", "calculation": "quasi-harmonic phonons in a learned potential", "values": {"linear thermal expansion": 2.26}, "minus_measured": {"linear thermal expansion": -1.94}, "vCPU_hours": 0.036, "longest_run": "The learned potential PET-OMAD, relaxation, and quasi-harmonic phonons in supercells (2-atom unit cell): 22 s on 4 vCPUs (AMD EPYC)"}, {"method": "PET-OMat, quasi-harmonic to first order, on a structure that the potential relaxed and DFT didn't, at 300 K", "program": "the learned potential PET-OMat", "relaxed_again_from": "r²SCAN+rVV10", "calculation": "quasi-harmonic phonons in a learned potential", "values": {"linear thermal expansion": 5.21}, "minus_measured": {"linear thermal expansion": 1.01}, "vCPU_hours": 0.042, "longest_run": "The learned potential PET-OMat, relaxation, and quasi-harmonic phonons in supercells (2-atom unit cell): 29 s on 4 vCPUs (AMD EPYC)"}], "GGAs": [{"method": "PBEsol, quasi-harmonic to first order, at 300 K, on the crystal relaxed again in that", "program": "The DFT code; the learned potential PET-OMAD; the learned potential PET-MAD; the learned potential PET-OMat", "relaxed_again_from": "r²SCAN+rVV10", "calculation": "quasi-harmonic phonons", "notes": ["Learned potentials only chose its wavevectors and screened its stability."], "values": {"linear thermal expansion": 3.97}, "minus_measured": {"linear thermal expansion": -0.23}, "vCPU_hours": 0.81, "longest_run": "PBEsol single point (12 atoms, 72 k-points): 22 s on 4 vCPUs (Intel Xeon)"}], "meta-GGAs": [{"method": "r²SCAN+rVV10, quasi-harmonic to first order, at 300 K", "program": "The DFT code; the learned potential PET-OMAD; the learned potential PET-MAD; the learned potential PET-OMat", "structure_from": "r²SCAN+rVV10", "calculation": "quasi-harmonic phonons", "notes": ["Learned potentials only chose its wavevectors and screened its stability."], "values": {"linear thermal expansion": 4.28}, "minus_measured": {"linear thermal expansion": 0.08}, "vCPU_hours": 10, "longest_run": "r²SCAN+rVV10 single point (12 atoms, 72 k-points): 1.9 min on 16 vCPUs (Intel Xeon)"}]}}